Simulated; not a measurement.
{"formula": "TmTe", "space_group": "Fm-3m", "property": "valence of the f ion", "units": {}, "notes": ["The starting structure is a measured one from the Crystallography Open Database, with 2 atoms in the primitive cell.", "Our PAW files hold the 4f electrons of Tm in the core, as those of a trivalent ion, so its 4f moments and levels are left out unless a method treats that shell by name. The crystal may really hold Tm²⁺, and values for the trivalent ion would then be far off through no fault of the functionals.", "A method without structure_from relaxed the crystal itself. Its time sums all of its runs on this crystal, with any search of magnetic orders. A method with structure_from starts from that ground state, whose runs its time leaves out, and so does one with relaxed_again_from, which then relaxes the crystal by its own method. Runs on elements and free atoms, which many crystals share, are mostly left out too. Machines differ, so like runs' times can differ severalfold. K-points are counted before symmetry."], "measured": [{"quantity": "valence of the f ion", "value": 2.12, "conditions": "give or take 0.05, at 110 K, by hard x-ray photoemission, on a single crystal", "source": "Min et al., arXiv:2406.02408, 2024"}], "calculated": {"DMFT and its relatives": []}}